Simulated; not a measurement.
{"formula": "SrCO3", "space_group": "Pnma", "property": "cell", "units": {"volume": "Å³ per atom", "a": "Å", "b": "Å", "c": "Å"}, "notes": ["The measured volume is a single paper's, mostly at room temperature, and other papers' can differ from it by 1 or 2%.", "A calculated cell leaves out zero-point and thermal expansion, unless its method names them.", "The starting structure is a measured one from the Crystallography Open Database, with 20 atoms in the primitive cell.", "A method without structure_from relaxed the crystal itself. Its time sums all of its runs on this crystal, with any search of magnetic orders. A method with structure_from starts from that ground state, whose runs its time leaves out, and so does one with relaxed_again_from, which then relaxes the crystal by its own method. Runs on elements and free atoms, which many crystals share, are mostly left out too. Machines differ, so like runs' times can differ severalfold. K-points are counted before symmetry."], "measured": [{"quantity": "volume", "value": 12.84, "conditions": "at an unlisted temperature", "source": "Pannhorst and Löhn, Zeitschrift für Kristallographie 131, 455, 1970; COD 9008198"}, {"quantity": "a", "value": 6.02, "conditions": "at an unlisted temperature", "source": "Pannhorst and Löhn, Zeitschrift für Kristallographie 131, 455, 1970; COD 9008198"}, {"quantity": "b", "value": 5.093, "conditions": "at an unlisted temperature", "source": "Pannhorst and Löhn, Zeitschrift für Kristallographie 131, 455, 1970; COD 9008198"}, {"quantity": "c", "value": 8.376, "conditions": "at an unlisted temperature", "source": "Pannhorst and Löhn, Zeitschrift für Kristallographie 131, 455, 1970; COD 9008198"}], "calculated": {"learned potentials": [{"method": "MACE-MPA-0 (a learned potential that was trained on PBE), at its own relaxed structure and not DFT's", "program": "UPET 0.3.1; MACE 0.3.16; ASE 3.30", "calculation": "a look by learned potentials", "values": {"volume": 13.47}, "minus_measured": {"volume": 0.63}, "vCPU_hours": 0.64, "longest_run": "The learned potentials MACE-MPA-0, PET-MAD, PET-OMat and PET-OMATPES, relaxation in each (20 atoms): 95 s on 4 vCPUs (Intel Xeon)", "time_is_shared_with": ["PET-MAD", "PET-OMATPES", "PET-OMat"]}, {"method": "PET-MAD (a learned potential that was trained on r²SCAN), at its own relaxed structure and not DFT's", "program": "UPET 0.3.1; MACE 0.3.16; ASE 3.30", "calculation": "a look by learned potentials", "values": {"volume": 12.87}, "minus_measured": {"volume": 0.03}, "vCPU_hours": 0.64, "longest_run": "The learned potentials MACE-MPA-0, PET-MAD, PET-OMat and PET-OMATPES, relaxation in each (20 atoms): 95 s on 4 vCPUs (Intel Xeon)", "time_is_shared_with": ["PET-OMATPES", "PET-OMat", "MACE-MPA-0"]}, {"method": "PET-OMat (a learned potential that was trained on PBE), at its own relaxed structure and not DFT's", "program": "UPET 0.3.1; MACE 0.3.16; ASE 3.30", "calculation": "a look by learned potentials", "values": {"volume": 13.51}, "minus_measured": {"volume": 0.67}, "vCPU_hours": 0.64, "longest_run": "The learned potentials MACE-MPA-0, PET-MAD, PET-OMat and PET-OMATPES, relaxation in each (20 atoms): 95 s on 4 vCPUs (Intel Xeon)", "time_is_shared_with": ["PET-MAD", "PET-OMATPES", "MACE-MPA-0"]}, {"method": "PET-OMATPES (a learned potential that was trained on r²SCAN), at its own relaxed structure and not DFT's", "program": "UPET 0.3.1; MACE 0.3.16; ASE 3.30", "calculation": "a look by learned potentials", "values": {"volume": 12.91}, "minus_measured": {"volume": 0.07}, "vCPU_hours": 0.64, "longest_run": "The learned potentials MACE-MPA-0, PET-MAD, PET-OMat and PET-OMATPES, relaxation in each (20 atoms): 95 s on 4 vCPUs (Intel Xeon)", "time_is_shared_with": ["PET-MAD", "PET-OMat", "MACE-MPA-0"]}], "the local density approximation": [{"method": "LDA", "program": "our DFT code", "values": {"volume": 12.09, "a": 5.785, "b": 5.029, "c": 8.31}, "minus_measured": {"volume": -0.75, "a": -0.235, "b": -0.064, "c": -0.066}, "volume_above_measured_percent": -5.9, "vCPU_hours": 0.082, "longest_run": "Our DFT code, LDA relaxation (20 atoms, 36 k-points, 9 steps): 21 s on 4 vCPUs (AMD EPYC)"}], "GGAs": [{"method": "AM05", "program": "VASP 6.6.1", "values": {"volume": 13.02, "a": 6.047, "b": 5.112, "c": 8.426}, "minus_measured": {"volume": 0.18, "a": 0.027, "b": 0.019, "c": 0.05}, "volume_above_measured_percent": 1.4}, {"method": "BLYP", "program": "our DFT code", "values": {"volume": 13.92, "a": 6.252, "b": 5.2, "c": 8.564}, "minus_measured": {"volume": 1.08, "a": 0.232, "b": 0.107, "c": 0.188}, "volume_above_measured_percent": 8.4, "vCPU_hours": 0.18, "longest_run": "Our DFT code, BLYP relaxation (20 atoms, 36 k-points, 13 steps): 95 s on 4 vCPUs (Intel Xeon)"}, {"method": "PBE", "program": "VASP 6.6.1", "values": {"volume": 13.43, "a": 6.148, "b": 5.154, "c": 8.48}, "minus_measured": {"volume": 0.59, "a": 0.128, "b": 0.061, "c": 0.104}, "volume_above_measured_percent": 4.6}, {"method": "PBE", "program": "our DFT code", "values": {"volume": 13.43, "a": 6.143, "b": 5.154, "c": 8.486}, "minus_measured": {"volume": 0.59, "a": 0.123, "b": 0.061, "c": 0.11}, "volume_above_measured_percent": 4.6, "vCPU_hours": 0.071, "longest_run": "Our DFT code, PBE relaxation (20 atoms, 36 k-points, 8 steps): 21 s on 4 vCPUs (AMD EPYC)"}, {"method": "PBEsol", "program": "our DFT code", "values": {"volume": 12.72, "a": 5.958, "b": 5.09, "c": 8.389}, "minus_measured": {"volume": -0.12, "a": -0.062, "b": -0.003, "c": 0.013}, "volume_above_measured_percent": -0.9, "vCPU_hours": 0.079, "longest_run": "Our DFT code, PBEsol single point (20 atoms, 36 k-points, spin-polarised): 25 s on 4 vCPUs (Intel Xeon)"}, {"method": "PBEsol", "program": "VASP 6.6.1", "values": {"volume": 12.75, "a": 5.965, "b": 5.091, "c": 8.395}, "minus_measured": {"volume": -0.09, "a": -0.055, "b": -0.002, "c": 0.019}, "volume_above_measured_percent": -0.7}, {"method": "revPBE", "program": "our DFT code", "values": {"volume": 14.02, "a": 6.295, "b": 5.208, "c": 8.557}, "minus_measured": {"volume": 1.18, "a": 0.275, "b": 0.115, "c": 0.181}, "volume_above_measured_percent": 9.2, "vCPU_hours": 0.09, "longest_run": "Our DFT code, revPBE relaxation (20 atoms, 36 k-points, 10 steps): 26 s on 4 vCPUs (AMD EPYC)"}, {"method": "RPBE", "program": "our DFT code", "values": {"volume": 14.21, "a": 6.341, "b": 5.224, "c": 8.58}, "minus_measured": {"volume": 1.37, "a": 0.321, "b": 0.131, "c": 0.204}, "volume_above_measured_percent": 10.7, "vCPU_hours": 0.16, "longest_run": "Our DFT code, RPBE relaxation (20 atoms, 36 k-points, 10 steps): 75 s on 4 vCPUs (Intel Xeon)"}, {"method": "PBEsol, at 300 K with vibrations, on the crystal relaxed again in that", "program": "Our DFT code; the learned potential PET-OMAD; the learned potential PET-MAD; the learned potential PET-OMat", "relaxed_again_from": "r²SCAN", "calculation": "quasi-harmonic phonons", "notes": ["Learned potentials only chose its wavevectors and screened its stability."], "values": {"volume": 13.02}, "details": {"volume": "and 12.72 without them"}, "minus_measured": {"volume": 0.18}, "vCPU_hours": 1.3, "longest_run": "Our DFT code, PBEsol single point (40 atoms, 20 k-points): 45 s on 4 vCPUs (Intel Xeon)"}], "GGAs with dispersion forces": [{"method": "BEEF-vdW", "program": "VASP 6.6.1", "values": {"volume": 13.71, "a": 6.22, "b": 5.19, "c": 8.494}, "minus_measured": {"volume": 0.87, "a": 0.2, "b": 0.097, "c": 0.118}, "volume_above_measured_percent": 6.8}, {"method": "optB86b-vdW", "program": "VASP 6.6.1", "values": {"volume": 12.85, "a": 5.961, "b": 5.126, "c": 8.412}, "minus_measured": {"volume": 0.01, "a": -0.059, "b": 0.033, "c": 0.036}, "volume_above_measured_percent": 0.1}, {"method": "optB88-vdW", "program": "VASP 6.6.1", "values": {"volume": 12.94, "a": 5.984, "b": 5.134, "c": 8.424}, "minus_measured": {"volume": 0.1, "a": -0.036, "b": 0.041, "c": 0.048}, "volume_above_measured_percent": 0.8}, {"method": "PBE+D3", "program": "our DFT code", "values": {"volume": 13.03, "a": 6.029, "b": 5.129, "c": 8.429}, "minus_measured": {"volume": 0.19, "a": 0.009, "b": 0.036, "c": 0.053}, "volume_above_measured_percent": 1.5, "vCPU_hours": 0.082, "longest_run": "Our DFT code, PBE+D3 single point (20 atoms, 36 k-points, spin-polarised): 25 s on 4 vCPUs (Intel Xeon)"}, {"method": "rev-vdW-DF2", "program": "VASP 6.6.1", "values": {"volume": 12.91, "a": 5.979, "b": 5.127, "c": 8.423}, "minus_measured": {"volume": 0.07, "a": -0.041, "b": 0.034, "c": 0.047}, "volume_above_measured_percent": 0.5}, {"method": "revPBE+D3", "program": "our DFT code", "values": {"volume": 13.19, "a": 6.043, "b": 5.158, "c": 8.463}, "minus_measured": {"volume": 0.35, "a": 0.023, "b": 0.065, "c": 0.087}, "volume_above_measured_percent": 2.7, "vCPU_hours": 0.17, "longest_run": "Our DFT code, revPBE+D3 relaxation (20 atoms, 36 k-points, 7 steps): 58 s on 4 vCPUs (Intel Xeon)"}, {"method": "rVV10", "program": "VASP 6.6.1", "values": {"volume": 13.09, "a": 6.013, "b": 5.144, "c": 8.463}, "minus_measured": {"volume": 0.25, "a": -0.007, "b": 0.051, "c": 0.087}, "volume_above_measured_percent": 1.9}, {"method": "vdW-DF-cx", "program": "VASP 6.6.1", "values": {"volume": 12.79, "a": 5.945, "b": 5.118, "c": 8.404}, "minus_measured": {"volume": -0.05, "a": -0.075, "b": 0.025, "c": 0.028}, "volume_above_measured_percent": -0.4}, {"method": "vdW-DF2", "program": "VASP 6.6.1", "values": {"volume": 13.72, "a": 6.165, "b": 5.21, "c": 8.543}, "minus_measured": {"volume": 0.88, "a": 0.145, "b": 0.117, "c": 0.167}, "volume_above_measured_percent": 6.9}, {"method": "vdW-DF3-opt2", "program": "VASP 6.6.1", "values": {"volume": 12.79, "a": 5.947, "b": 5.116, "c": 8.408}, "minus_measured": {"volume": -0.05, "a": -0.073, "b": 0.023, "c": 0.032}, "volume_above_measured_percent": -0.4}], "meta-GGAs": [{"method": "LAK", "program": "VASP 6.6.1", "values": {"volume": 13.09, "a": 6.036, "b": 5.122, "c": 8.468}, "minus_measured": {"volume": 0.25, "a": 0.016, "b": 0.029, "c": 0.092}, "volume_above_measured_percent": 1.9}, {"method": "MS2", "program": "VASP 6.6.1", "values": {"volume": 12.93, "a": 6.007, "b": 5.106, "c": 8.433}, "minus_measured": {"volume": 0.09, "a": -0.013, "b": 0.013, "c": 0.057}, "volume_above_measured_percent": 0.7}, {"method": "revTPSS", "program": "VASP 6.6.1", "values": {"volume": 13.07, "a": 6.03, "b": 5.125, "c": 8.458}, "minus_measured": {"volume": 0.23, "a": 0.01, "b": 0.032, "c": 0.082}, "volume_above_measured_percent": 1.8}, {"method": "r²SCAN", "program": "our DFT code", "values": {"volume": 12.92, "a": 5.992, "b": 5.115, "c": 8.43}, "minus_measured": {"volume": 0.08, "a": -0.028, "b": 0.022, "c": 0.054}, "volume_above_measured_percent": 0.6, "vCPU_hours": 0.12, "longest_run": "Our DFT code, r²SCAN single point (20 atoms, 160 k-points): 28 s on 4 vCPUs (Intel Xeon)"}, {"method": "r²SCAN", "program": "VASP 6.6.1", "values": {"volume": 12.91, "a": 5.997, "b": 5.114, "c": 8.422}, "minus_measured": {"volume": 0.07, "a": -0.023, "b": 0.021, "c": 0.046}, "volume_above_measured_percent": 0.6}, {"method": "r²SCAN", "program": "ABINIT 10.8.3", "values": {"volume": 12.91, "a": 5.991, "b": 5.116, "c": 8.426}, "minus_measured": {"volume": 0.07, "a": -0.029, "b": 0.023, "c": 0.05}, "volume_above_measured_percent": 0.6}, {"method": "r²SCAN+D3", "program": "our DFT code", "values": {"volume": 12.74, "a": 5.944, "b": 5.102, "c": 8.404}, "minus_measured": {"volume": -0.1, "a": -0.076, "b": 0.009, "c": 0.028}, "volume_above_measured_percent": -0.8, "vCPU_hours": 0.23, "longest_run": "Our DFT code, r²SCAN+D3 relaxation (20 atoms, 36 k-points, 8 steps): 85 s on 4 vCPUs (Intel Xeon)"}, {"method": "r²SCAN+D4", "program": "our DFT code", "values": {"volume": 12.78, "a": 5.959, "b": 5.105, "c": 8.405}, "minus_measured": {"volume": -0.06, "a": -0.061, "b": 0.012, "c": 0.029}, "volume_above_measured_percent": -0.4, "vCPU_hours": 0.17, "longest_run": "Our DFT code, r²SCAN+D4 relaxation (20 atoms, 36 k-points, 8 steps): 85 s on 4 vCPUs (Intel Xeon)"}, {"method": "r²SCAN+rVV10", "program": "our DFT code", "values": {"volume": 12.67, "a": 5.915, "b": 5.099, "c": 8.399}, "minus_measured": {"volume": -0.17, "a": -0.105, "b": 0.006, "c": 0.023}, "volume_above_measured_percent": -1.3, "vCPU_hours": 0.22, "longest_run": "Our DFT code, r²SCAN+rVV10 single point (20 atoms, 36 k-points, spin-polarised): 27 s on 4 vCPUs (AMD EPYC)"}, {"method": "SCAN", "program": "VASP 6.6.1", "values": {"volume": 12.68, "a": 5.933, "b": 5.092, "c": 8.397}, "minus_measured": {"volume": -0.16, "a": -0.087, "b": -0.001, "c": 0.021}, "volume_above_measured_percent": -1.2}, {"method": "r²SCAN, at 300 K with vibrations", "program": "Our DFT code; the learned potential PET-OMAD; the learned potential PET-MAD; the learned potential PET-OMat", "structure_from": "r²SCAN", "calculation": "quasi-harmonic phonons", "notes": ["Learned potentials only chose its wavevectors and screened its stability."], "values": {"volume": 13.2}, "details": {"volume": "and 12.92 without them"}, "minus_measured": {"volume": 0.36}, "vCPU_hours": 2.1, "longest_run": "Our DFT code, r²SCAN single point (40 atoms, 20 k-points): 37 s on 16 vCPUs (Intel Xeon)"}], "hybrid functionals": [{"method": "B3LYP", "program": "our DFT code", "values": {"volume": 13.49, "a": 6.172, "b": 5.15, "c": 8.491}, "minus_measured": {"volume": 0.65, "a": 0.152, "b": 0.057, "c": 0.115}, "volume_above_measured_percent": 5.1, "vCPU_hours": 0.29, "longest_run": "Our DFT code, B3LYP relaxation (20 atoms, 18 k-points, 7 steps): 30 s on 16 vCPUs (AMD EPYC)"}, {"method": "HSE06", "program": "our DFT code", "values": {"volume": 13.11, "a": 6.088, "b": 5.113, "c": 8.424}, "minus_measured": {"volume": 0.27, "a": 0.068, "b": 0.02, "c": 0.048}, "volume_above_measured_percent": 2.1, "vCPU_hours": 0.96, "longest_run": "Our DFT code, HSE06 relaxation (20 atoms, 18 k-points, 7 steps): 2.4 min on 16 vCPUs (AMD EPYC)"}, {"method": "HSE06", "program": "VASP 6.6.1", "values": {"volume": 13.13, "a": 6.095, "b": 5.113, "c": 8.428}, "minus_measured": {"volume": 0.29, "a": 0.075, "b": 0.02, "c": 0.052}, "volume_above_measured_percent": 2.3}, {"method": "HSE06+D3", "program": "our DFT code", "values": {"volume": 12.67, "a": 5.965, "b": 5.082, "c": 8.357}, "minus_measured": {"volume": -0.17, "a": -0.055, "b": -0.011, "c": -0.019}, "volume_above_measured_percent": -1.4, "vCPU_hours": 0.89, "longest_run": "Our DFT code, HSE06+D3 relaxation (20 atoms, 18 k-points, 6 steps): 1.9 min on 16 vCPUs (AMD EPYC)"}, {"method": "HSEsol", "program": "our DFT code", "values": {"volume": 12.6, "a": 5.953, "b": 5.066, "c": 8.355}, "minus_measured": {"volume": -0.24, "a": -0.067, "b": -0.027, "c": -0.021}, "volume_above_measured_percent": -1.9, "vCPU_hours": 1.3, "longest_run": "Our DFT code, HSEsol relaxation (20 atoms, 18 k-points, 7 steps): 3.9 min on 16 vCPUs (AMD EPYC)"}, {"method": "PBE0", "program": "our DFT code", "values": {"volume": 13.09, "a": 6.077, "b": 5.11, "c": 8.431}, "minus_measured": {"volume": 0.25, "a": 0.057, "b": 0.017, "c": 0.055}, "volume_above_measured_percent": 1.9, "vCPU_hours": 0.28, "longest_run": "Our DFT code, PBE0 relaxation (20 atoms, 18 k-points, 6 steps): 31 s on 16 vCPUs (AMD EPYC)"}, {"method": "r²SCAN0", "program": "our DFT code", "values": {"volume": 12.77, "a": 5.986, "b": 5.087, "c": 8.389}, "minus_measured": {"volume": -0.07, "a": -0.034, "b": -0.006, "c": 0.013}, "volume_above_measured_percent": -0.5, "vCPU_hours": 0.29, "longest_run": "Our DFT code, r²SCAN0 relaxation (20 atoms, 18 k-points, 6 steps): 27 s on 16 vCPUs (AMD EPYC)"}, {"method": "r²SCANh", "program": "our DFT code", "values": {"volume": 12.86, "a": 5.99, "b": 5.103, "c": 8.413}, "minus_measured": {"volume": 0.02, "a": -0.03, "b": 0.01, "c": 0.037}, "volume_above_measured_percent": 0.1, "vCPU_hours": 0.24, "longest_run": "Our DFT code, r²SCANh relaxation (20 atoms, 18 k-points, 5 steps): 22 s on 16 vCPUs (AMD EPYC)"}], "quantum Monte Carlo and coupled clusters": [{"method": "AFQMC", "program": "Our DFT code; VASP 6.6.1", "structure_from": "r²SCAN", "calculation": "AFQMC on the volume", "qualified_as": {"volume": "in a supercell of 20 atoms, carried to the infinite crystal by the RPA"}, "uncertainty_of_the_calculation": {"volume": 0.16}, "notes": ["Our DFT code calculated the energy by auxiliary-field quantum Monte Carlo (AFQMC) at 11.69, 12.92 and 14.28 Å³ per atom, in a supercell of 20 atoms at one k-point, with a basis made from PBEsol's orbitals. VASP carried it to the infinite crystal by the random-phase approximation (RPA) on Hartree–Fock orbitals. The cell's shape changes as it does under a slight pressure in r²SCAN. At each volume, r²SCAN relaxed the atoms."], "values": {"volume": 12.79}, "minus_measured": {"volume": -0.05}}]}, "without_a_value": [{"methods": ["r²SCAN-L in VASP"], "why": "Our set-up doesn't run it."}, {"methods": ["OFR2 in VASP"], "why": "Our set-up doesn't run it."}]}